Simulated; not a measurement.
{"formula": "HoAu3", "space_group": "Pmmn", "property": "cell", "units": {"volume": "Å³ per atom", "a": "Å", "b": "Å", "c": "Å"}, "notes": ["The measured volume is a single paper's, mostly at room temperature, and other papers' can differ from it by 1 or 2%.", "A calculated cell leaves out zero-point and thermal expansion, unless its method names them.", "The starting structure is a measured one from the Crystallography Open Database, with 8 atoms in the primitive cell.", "Our PAW files hold the 4f electrons of Ho in the core, as those of a trivalent ion, so its 4f moments and levels are left out unless a method treats that shell by name.", "A method without structure_from relaxed the crystal itself. Its time sums all of its runs on this crystal, with any search of magnetic orders. A method with structure_from starts from that ground state, whose runs its time leaves out, and so does one with relaxed_again_from, which then relaxes the crystal by its own method. Runs on elements and free atoms, which many crystals share, are mostly left out too. Machines differ, so like runs' times can differ severalfold. K-points are counted before symmetry."], "measured": [{"quantity": "volume", "value": 19.13, "conditions": "at an unlisted temperature", "source": "McMasters et al., Journal of the Less Common Metals, 1971; COD 1510499"}, {"quantity": "a", "value": 4.966, "conditions": "at an unlisted temperature", "source": "McMasters et al., Journal of the Less Common Metals, 1971; COD 1510499"}, {"quantity": "b", "value": 6.06, "conditions": "at an unlisted temperature", "source": "McMasters et al., Journal of the Less Common Metals, 1971; COD 1510499"}, {"quantity": "c", "value": 5.086, "conditions": "at an unlisted temperature", "source": "McMasters et al., Journal of the Less Common Metals, 1971; COD 1510499"}], "calculated": {"learned potentials": [{"method": "MACE-MPA-0 (a learned potential that was trained on PBE), at its own relaxed structure and not DFT's", "program": "UPET 0.3.1; MACE 0.3.16; ASE 3.30", "calculation": "a look by learned potentials", "values": {"volume": 20.0}, "minus_measured": {"volume": 0.87}, "vCPU_hours": 0.16, "longest_run": "The learned potentials MACE-MPA-0, PET-MAD, PET-OMat and PET-OMATPES, relaxation in each (1 atom): 28 s on 4 vCPUs (AMD EPYC)", "time_is_shared_with": ["PET-OMat"]}, {"method": "PET-OMat (a learned potential that was trained on PBE), at its own relaxed structure and not DFT's", "program": "UPET 0.3.1; MACE 0.3.16; ASE 3.30", "calculation": "a look by learned potentials", "values": {"volume": 19.93}, "minus_measured": {"volume": 0.8}, "vCPU_hours": 0.16, "longest_run": "The learned potentials MACE-MPA-0, PET-MAD, PET-OMat and PET-OMATPES, relaxation in each (1 atom): 28 s on 4 vCPUs (AMD EPYC)", "time_is_shared_with": ["MACE-MPA-0"]}], "the local density approximation": [{"method": "LDA", "program": "our DFT code", "values": {"volume": 18.3, "a": 4.913, "b": 5.92, "c": 5.035}, "minus_measured": {"volume": -0.83, "a": -0.053, "b": -0.14, "c": -0.051}, "volume_above_measured_percent": -4.3, "vCPU_hours": 0.2, "longest_run": "Our DFT code, LDA relaxation (8 atoms, 240 k-points, 6 steps): 47 s on 4 vCPUs (AMD EPYC)"}], "GGAs": [{"method": "AM05", "program": "VASP 6.6.1", "values": {"volume": 18.84, "a": 4.948, "b": 6.002, "c": 5.074}, "minus_measured": {"volume": -0.29, "a": -0.018, "b": -0.058, "c": -0.012}, "volume_above_measured_percent": -1.5}, {"method": "BLYP", "program": "our DFT code", "values": {"volume": 21.58, "a": 5.129, "b": 6.511, "c": 5.168}, "minus_measured": {"volume": 2.45, "a": 0.163, "b": 0.451, "c": 0.082}, "volume_above_measured_percent": 12.8, "vCPU_hours": 0.16, "longest_run": "Our DFT code, BLYP relaxation (8 atoms, 240 k-points, 7 steps): 57 s on 4 vCPUs (AMD EPYC)"}, {"method": "PBE", "program": "VASP 6.6.1", "values": {"volume": 19.98, "a": 5.037, "b": 6.178, "c": 5.136}, "minus_measured": {"volume": 0.85, "a": 0.071, "b": 0.118, "c": 0.05}, "volume_above_measured_percent": 4.4}, {"method": "PBE", "program": "our DFT code", "values": {"volume": 19.98, "a": 5.03, "b": 6.175, "c": 5.146}, "minus_measured": {"volume": 0.85, "a": 0.064, "b": 0.115, "c": 0.06}, "volume_above_measured_percent": 4.4, "vCPU_hours": 0.22, "longest_run": "Our DFT code, PBE relaxation (8 atoms, 240 k-points, 6 steps): 40 s on 4 vCPUs (AMD EPYC)"}, {"method": "PBEsol", "program": "our DFT code", "values": {"volume": 18.87, "a": 4.953, "b": 6.003, "c": 5.077}, "minus_measured": {"volume": -0.26, "a": -0.013, "b": -0.057, "c": -0.009}, "volume_above_measured_percent": -1.4, "vCPU_hours": 0.22, "longest_run": "Our DFT code, PBEsol relaxation (8 atoms, 240 k-points, 6 steps): 46 s on 4 vCPUs (AMD EPYC)"}, {"method": "PBEsol", "program": "VASP 6.6.1", "values": {"volume": 18.88, "a": 4.953, "b": 6.009, "c": 5.074}, "minus_measured": {"volume": -0.25, "a": -0.013, "b": -0.051, "c": -0.012}, "volume_above_measured_percent": -1.3}, {"method": "revPBE", "program": "our DFT code", "values": {"volume": 20.45, "a": 5.07, "b": 6.242, "c": 5.171}, "minus_measured": {"volume": 1.32, "a": 0.104, "b": 0.182, "c": 0.085}, "volume_above_measured_percent": 6.9, "vCPU_hours": 0.23, "longest_run": "Our DFT code, revPBE relaxation (8 atoms, 240 k-points, 7 steps): 51 s on 4 vCPUs (AMD EPYC)"}, {"method": "RPBE", "program": "our DFT code", "values": {"volume": 20.64, "a": 5.083, "b": 6.27, "c": 5.181}, "minus_measured": {"volume": 1.51, "a": 0.117, "b": 0.21, "c": 0.095}, "volume_above_measured_percent": 7.9, "vCPU_hours": 0.23, "longest_run": "Our DFT code, RPBE relaxation (8 atoms, 240 k-points, 6 steps): 49 s on 4 vCPUs (AMD EPYC)"}], "GGAs with dispersion forces": [{"method": "BEEF-vdW", "program": "VASP 6.6.1", "values": {"volume": 20.6, "a": 5.061, "b": 6.265, "c": 5.196}, "minus_measured": {"volume": 1.47, "a": 0.095, "b": 0.205, "c": 0.11}, "volume_above_measured_percent": 7.7}, {"method": "optB86b-vdW", "program": "VASP 6.6.1", "values": {"volume": 19.38, "a": 4.985, "b": 6.098, "c": 5.099}, "minus_measured": {"volume": 0.25, "a": 0.019, "b": 0.038, "c": 0.013}, "volume_above_measured_percent": 1.3}, {"method": "optB88-vdW", "program": "VASP 6.6.1", "values": {"volume": 19.91, "a": 5.028, "b": 6.184, "c": 5.122}, "minus_measured": {"volume": 0.78, "a": 0.062, "b": 0.124, "c": 0.036}, "volume_above_measured_percent": 4.0}, {"method": "PBE+D3", "program": "our DFT code", "values": {"volume": 19.14, "a": 4.967, "b": 6.044, "c": 5.101}, "minus_measured": {"volume": 0.01, "a": 0.001, "b": -0.016, "c": 0.015}, "volume_above_measured_percent": 0.0, "vCPU_hours": 0.25, "longest_run": "Our DFT code, PBE+D3 relaxation (8 atoms, 240 k-points, 6 steps): 46 s on 4 vCPUs (AMD EPYC)"}, {"method": "rev-vdW-DF2", "program": "VASP 6.6.1", "values": {"volume": 19.46, "a": 4.994, "b": 6.104, "c": 5.106}, "minus_measured": {"volume": 0.33, "a": 0.028, "b": 0.044, "c": 0.02}, "volume_above_measured_percent": 1.7}, {"method": "revPBE+D3", "program": "our DFT code", "values": {"volume": 18.84, "a": 4.94, "b": 5.997, "c": 5.088}, "minus_measured": {"volume": -0.29, "a": -0.026, "b": -0.063, "c": 0.002}, "volume_above_measured_percent": -1.5, "vCPU_hours": 0.21, "longest_run": "Our DFT code, revPBE+D3 relaxation (8 atoms, 240 k-points, 6 steps): 47 s on 4 vCPUs (AMD EPYC)"}, {"method": "rVV10", "program": "VASP 6.6.1", "values": {"volume": 20.56, "a": 5.08, "b": 6.255, "c": 5.177}, "minus_measured": {"volume": 1.43, "a": 0.114, "b": 0.195, "c": 0.091}, "volume_above_measured_percent": 7.5}, {"method": "vdW-DF-cx", "program": "VASP 6.6.1", "values": {"volume": 19.01, "a": 4.963, "b": 6.027, "c": 5.085}, "minus_measured": {"volume": -0.12, "a": -0.003, "b": -0.033, "c": -0.001}, "volume_above_measured_percent": -0.6}, {"method": "vdW-DF2", "program": "VASP 6.6.1", "values": {"volume": 22.53, "a": 5.159, "b": 6.633, "c": 5.268}, "minus_measured": {"volume": 3.4, "a": 0.193, "b": 0.573, "c": 0.182}, "volume_above_measured_percent": 17.8}, {"method": "vdW-DF3-opt2", "program": "VASP 6.6.1", "values": {"volume": 19.36, "a": 4.986, "b": 6.094, "c": 5.098}, "minus_measured": {"volume": 0.23, "a": 0.02, "b": 0.034, "c": 0.012}, "volume_above_measured_percent": 1.2}], "meta-GGAs": [{"method": "LAK", "program": "VASP 6.6.1", "values": {"volume": 21.19, "a": 5.071, "b": 6.452, "c": 5.181}, "minus_measured": {"volume": 2.06, "a": 0.105, "b": 0.392, "c": 0.095}, "volume_above_measured_percent": 10.8}, {"method": "MS2", "program": "VASP 6.6.1", "values": {"volume": 18.82, "a": 4.952, "b": 5.986, "c": 5.079}, "minus_measured": {"volume": -0.31, "a": -0.014, "b": -0.074, "c": -0.007}, "volume_above_measured_percent": -1.6}, {"method": "OFR2", "program": "VASP 6.6.1", "values": {"volume": 19.05, "a": 4.971, "b": 6.053, "c": 5.065}, "minus_measured": {"volume": -0.08, "a": 0.005, "b": -0.007, "c": -0.021}, "volume_above_measured_percent": -0.4}, {"method": "revTPSS", "program": "VASP 6.6.1", "values": {"volume": 18.92, "a": 4.951, "b": 6.002, "c": 5.093}, "minus_measured": {"volume": -0.21, "a": -0.015, "b": -0.058, "c": 0.007}, "volume_above_measured_percent": -1.1}, {"method": "r²SCAN", "program": "our DFT code", "values": {"volume": 19.49, "a": 4.994, "b": 6.124, "c": 5.097}, "minus_measured": {"volume": 0.36, "a": 0.028, "b": 0.064, "c": 0.011}, "volume_above_measured_percent": 1.8}, {"method": "r²SCAN", "program": "VASP 6.6.1", "values": {"volume": 19.52, "a": 5.001, "b": 6.136, "c": 5.089}, "minus_measured": {"volume": 0.39, "a": 0.035, "b": 0.076, "c": 0.003}, "volume_above_measured_percent": 2.0}, {"method": "r²SCAN+D3", "program": "our DFT code", "values": {"volume": 19.11, "a": 4.963, "b": 6.065, "c": 5.079}, "minus_measured": {"volume": -0.02, "a": -0.003, "b": 0.005, "c": -0.007}, "volume_above_measured_percent": -0.1, "vCPU_hours": 0.19, "longest_run": "Our DFT code, r²SCAN+D3 single point (8 atoms, 588 k-points): 21 s on 4 vCPUs (AMD EPYC)"}, {"method": "r²SCAN+D4", "program": "our DFT code", "values": {"volume": 19.26, "a": 4.976, "b": 6.09, "c": 5.086}, "minus_measured": {"volume": 0.13, "a": 0.01, "b": 0.03, "c": 0.0}, "volume_above_measured_percent": 0.7, "vCPU_hours": 0.21, "longest_run": "Our DFT code, r²SCAN+D4 single point (8 atoms, 588 k-points): 21 s on 4 vCPUs (AMD EPYC)"}, {"method": "r²SCAN+rVV10", "program": "our DFT code", "values": {"volume": 19.12, "a": 4.965, "b": 6.062, "c": 5.082}, "minus_measured": {"volume": -0.01, "a": -0.001, "b": 0.002, "c": -0.004}, "volume_above_measured_percent": -0.1}, {"method": "SCAN", "program": "VASP 6.6.1", "values": {"volume": 18.99, "a": 4.973, "b": 6.048, "c": 5.052}, "minus_measured": {"volume": -0.14, "a": 0.007, "b": -0.012, "c": -0.034}, "volume_above_measured_percent": -0.7}], "hybrid functionals": [{"method": "B3LYP", "program": "our DFT code", "values": {"volume": 20.84, "a": 5.109, "b": 6.357, "c": 5.133}, "minus_measured": {"volume": 1.71, "a": 0.143, "b": 0.297, "c": 0.047}, "volume_above_measured_percent": 8.9, "vCPU_hours": 1.3, "longest_run": "Our DFT code, B3LYP relaxation (8 atoms, 72 k-points, 6 steps): 4.2 min on 16 vCPUs (AMD EPYC)"}, {"method": "HSE06", "program": "our DFT code", "values": {"volume": 19.6, "a": 4.998, "b": 6.172, "c": 5.083}, "minus_measured": {"volume": 0.47, "a": 0.032, "b": 0.112, "c": -0.003}, "volume_above_measured_percent": 2.4}, {"method": "HSE06+D3", "program": "our DFT code", "values": {"volume": 18.48, "a": 4.906, "b": 5.991, "c": 5.03}, "minus_measured": {"volume": -0.65, "a": -0.06, "b": -0.069, "c": -0.056}, "volume_above_measured_percent": -3.4, "vCPU_hours": 0.79, "longest_run": "Our DFT code, HSE06+D3 relaxation (8 atoms, 72 k-points, 5 steps): 2.2 min on 16 vCPUs (AMD EPYC)"}, {"method": "HSEsol", "program": "our DFT code", "values": {"volume": 18.89, "a": 4.945, "b": 6.065, "c": 5.04}, "minus_measured": {"volume": -0.24, "a": -0.021, "b": 0.005, "c": -0.046}, "volume_above_measured_percent": -1.2, "vCPU_hours": 1.2, "longest_run": "Our DFT code, HSEsol relaxation (8 atoms, 72 k-points, 5 steps): 3.7 min on 16 vCPUs (Intel Xeon)"}, {"method": "PBE0", "program": "our DFT code", "values": {"volume": 19.59, "a": 5.003, "b": 6.15, "c": 5.092}, "minus_measured": {"volume": 0.46, "a": 0.037, "b": 0.09, "c": 0.006}, "volume_above_measured_percent": 2.4, "vCPU_hours": 0.84, "longest_run": "Our DFT code, PBE0 relaxation (8 atoms, 72 k-points, 4 steps): 2.5 min on 16 vCPUs (AMD EPYC)"}, {"method": "r²SCAN0", "program": "our DFT code", "values": {"volume": 19.36, "a": 4.974, "b": 6.169, "c": 5.048}, "minus_measured": {"volume": 0.23, "a": 0.008, "b": 0.109, "c": -0.038}, "volume_above_measured_percent": 1.2, "vCPU_hours": 0.9, "longest_run": "Our DFT code, r²SCAN0 relaxation (8 atoms, 72 k-points, 5 steps): 2.7 min on 16 vCPUs (AMD EPYC)"}, {"method": "r²SCANh", "program": "our DFT code", "values": {"volume": 19.44, "a": 4.978, "b": 6.175, "c": 5.058}, "minus_measured": {"volume": 0.31, "a": 0.012, "b": 0.115, "c": -0.028}, "volume_above_measured_percent": 1.6, "vCPU_hours": 0.81, "longest_run": "Our DFT code, r²SCANh relaxation (8 atoms, 72 k-points, 4 steps): 2.3 min on 16 vCPUs (AMD EPYC)"}]}, "without_a_value": [{"methods": ["HSE06 in VASP"], "why": "Our set-up doesn't run it."}, {"methods": ["r²SCAN in ABINIT"], "why": "Our set-up doesn't run it."}, {"methods": ["r²SCAN-L in VASP"], "why": "Our set-up doesn't run it."}]}